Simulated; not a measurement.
{"formula": "MgAg", "space_group": "Pm-3m", "property": "formation and cohesive energy", "units": {"formation energy": "eV per atom", "cohesive energy": "eV per atom"}, "notes": ["A measured enthalpy of formation is usually for about 298 K, and from the elements in their standard states. It includes zero-point motion and the heat that the compound and its elements take up from 0 K, which a calculated formation energy leaves out.", "The measured volume is a single paper's, mostly at room temperature, and other papers' can differ from it by 1 or 2%.", "The starting structure is a measured one from the Crystallography Open Database, with 2 atoms in the primitive cell.", "A method without structure_from relaxed the crystal itself. Its time sums all of its runs on this crystal, with any search of magnetic orders. A method with structure_from starts from that ground state, whose runs its time leaves out, and so does one with relaxed_again_from, which then relaxes the crystal by its own method. Runs on elements and free atoms, which many crystals share, are mostly left out too. Machines differ, so like runs' times can differ severalfold. K-points are counted before symmetry."], "measured": [{"quantity": "enthalpy of formation", "value": -0.191, "conditions": "at 273 K, by solution calorimetry, taken here to be of the form with space group Pm-3m", "source": "quoted by Jena and Bever, 1968"}, {"quantity": "cohesive energy", "value": 2.43, "conditions": "as an enthalpy, which we made from the first enthalpy of formation above and the elements' measured enthalpies of atomisation at 298 K", "source": "for the elements, Cox et al., CODATA Key Values for Thermodynamics, 1989", "remark": "Vibrations, and the free atoms' spin–orbit coupling, usually put such a value below the cohesive energy that is calculated without them, most of all with light or with heavy elements."}], "calculated": {"the local density approximation": [{"method": "LDA", "program": "our DFT code", "notes": ["Its PAW files were made for PBE, and in tests two programs' LDA formation energies typically differed by 0.01 eV per atom, and by 0.02 in oxides."], "values": {"formation energy": -0.273}, "minus_measured": {"formation energy": -0.082}, "volume_above_measured_percent": -6.7, "vCPU_hours": 0.046, "longest_run": "Our DFT code, LDA relaxation (2 atoms, 6,912 k-points, 5 steps): 9 s on 4 vCPUs (AMD EPYC)"}], "GGAs": [{"method": "AM05", "program": "VASP 6.6.1", "values": {"formation energy": -0.235}, "minus_measured": {"formation energy": -0.044}, "volume_above_measured_percent": -2.0}, {"method": "BLYP", "program": "our DFT code", "values": {"formation energy": -0.299}, "minus_measured": {"formation energy": -0.108}, "volume_above_measured_percent": 6.3, "vCPU_hours": 0.053, "longest_run": "Our DFT code, BLYP relaxation (2 atoms, 5,488 k-points, 4 steps): 13 s on 4 vCPUs (Intel Xeon)"}, {"method": "PBE", "program": "our DFT code", "values": {"formation energy": -0.252}, "minus_measured": {"formation energy": -0.061}, "volume_above_measured_percent": 2.2, "vCPU_hours": 0.054, "longest_run": "Our DFT code, PBE relaxation (2 atoms, 5,488 k-points, 4 steps): 12 s on 4 vCPUs (Intel Xeon)"}, {"method": "PBEsol", "program": "our DFT code", "values": {"formation energy": -0.251}, "minus_measured": {"formation energy": -0.06}, "volume_above_measured_percent": -2.5, "vCPU_hours": 0.041, "longest_run": "Our DFT code, PBEsol relaxation (2 atoms, 2,916 k-points, 4 steps): 9 s on 4 vCPUs (Intel Xeon)"}, {"method": "revPBE", "program": "our DFT code", "values": {"formation energy": -0.242}, "minus_measured": {"formation energy": -0.051}, "volume_above_measured_percent": 5.4, "vCPU_hours": 0.047, "longest_run": "Our DFT code, revPBE relaxation (2 atoms, 2,916 k-points, 5 steps): 10 s on 4 vCPUs (Intel Xeon)"}, {"method": "RPBE", "program": "our DFT code", "values": {"formation energy": -0.238}, "minus_measured": {"formation energy": -0.047}, "volume_above_measured_percent": 6.4, "vCPU_hours": 0.046, "longest_run": "Our DFT code, RPBE relaxation (2 atoms, 2,916 k-points, 5 steps): 10 s on 4 vCPUs (Intel Xeon)"}], "GGAs with dispersion forces": [{"method": "BEEF-vdW", "program": "VASP 6.6.1", "values": {"formation energy": -0.222}, "minus_measured": {"formation energy": -0.031}, "volume_above_measured_percent": 5.5}, {"method": "optB86b-vdW", "program": "VASP 6.6.1", "values": {"formation energy": -0.244}, "minus_measured": {"formation energy": -0.053}, "volume_above_measured_percent": -0.8}, {"method": "optB88-vdW", "program": "VASP 6.6.1", "values": {"formation energy": -0.268}, "minus_measured": {"formation energy": -0.077}, "volume_above_measured_percent": 0.5}, {"method": "PBE+D3", "program": "our DFT code", "values": {"formation energy": -0.269}, "minus_measured": {"formation energy": -0.078}, "volume_above_measured_percent": -3.7, "vCPU_hours": 0.046, "longest_run": "Our DFT code, PBE+D3 relaxation (2 atoms, 2,916 k-points, 5 steps): 9 s on 4 vCPUs (Intel Xeon)"}, {"method": "rev-vdW-DF2", "program": "VASP 6.6.1", "values": {"formation energy": -0.251}, "minus_measured": {"formation energy": -0.06}, "volume_above_measured_percent": -0.2}, {"method": "revPBE+D3", "program": "our DFT code", "values": {"formation energy": -0.275}, "minus_measured": {"formation energy": -0.084}, "volume_above_measured_percent": -6.2, "vCPU_hours": 0.049, "longest_run": "Our DFT code, revPBE+D3 relaxation (2 atoms, 2,916 k-points, 5 steps): 11 s on 4 vCPUs (Intel Xeon)"}, {"method": "rVV10", "program": "VASP 6.6.1", "values": {"formation energy": -0.245}, "minus_measured": {"formation energy": -0.054}, "volume_above_measured_percent": 2.5}, {"method": "vdW-DF-cx", "program": "VASP 6.6.1", "values": {"formation energy": -0.237}, "minus_measured": {"formation energy": -0.046}, "volume_above_measured_percent": -1.4}, {"method": "vdW-DF2", "program": "VASP 6.6.1", "values": {"formation energy": -0.265}, "minus_measured": {"formation energy": -0.074}, "volume_above_measured_percent": 8.9}, {"method": "vdW-DF3-opt2", "program": "VASP 6.6.1", "values": {"formation energy": -0.252}, "minus_measured": {"formation energy": -0.061}, "volume_above_measured_percent": -0.8}], "meta-GGAs": [{"method": "LAK", "program": "VASP 6.6.1", "values": {"formation energy": -0.093}, "minus_measured": {"formation energy": 0.098}, "volume_above_measured_percent": 5.5}, {"method": "MS2", "program": "VASP 6.6.1", "values": {"formation energy": -0.235}, "minus_measured": {"formation energy": -0.044}, "volume_above_measured_percent": -2.0}, {"method": "OFR2", "program": "VASP 6.6.1", "notes": ["In our tests this functional took one or more elements, which it isn't run on, to energies that seem too low by over 0.1 eV per atom. A compound could do the same."], "values": {"formation energy": -0.209}, "minus_measured": {"formation energy": -0.018}, "volume_above_measured_percent": -3.4}, {"method": "revTPSS", "program": "VASP 6.6.1", "notes": ["In our tests this functional took one or more elements, which it isn't run on, to energies that seem too low by over 0.1 eV per atom. A compound could do the same."], "values": {"formation energy": -0.209}, "minus_measured": {"formation energy": -0.018}, "volume_above_measured_percent": -1.8}, {"method": "r²SCAN", "program": "our DFT code", "values": {"formation energy": -0.211, "cohesive energy": 2.5}, "minus_measured": {"formation energy": -0.02, "cohesive energy": 0.07}, "volume_above_measured_percent": -0.6, "vCPU_hours": 0.049, "longest_run": "Our DFT code, r²SCAN relaxation (2 atoms, 5,488 k-points, 4 steps): 8 s on 4 vCPUs (AMD EPYC)"}, {"method": "r²SCAN", "program": "VASP 6.6.1", "values": {"formation energy": -0.216, "cohesive energy": 2.51}, "minus_measured": {"formation energy": -0.025, "cohesive energy": 0.08}, "volume_above_measured_percent": -1.1}, {"method": "r²SCAN+D3", "program": "our DFT code", "values": {"formation energy": -0.22}, "minus_measured": {"formation energy": -0.029}, "volume_above_measured_percent": -3.3, "vCPU_hours": 0.059, "longest_run": "Our DFT code, r²SCAN+D3 relaxation (2 atoms, 2,916 k-points, 5 steps): 14 s on 4 vCPUs (Intel Xeon)"}, {"method": "r²SCAN+D4", "program": "our DFT code", "values": {"formation energy": -0.197}, "minus_measured": {"formation energy": -0.006}, "volume_above_measured_percent": -1.8, "vCPU_hours": 0.078, "longest_run": "Our DFT code, r²SCAN+D4 relaxation (2 atoms, 5,488 k-points, 4 steps): 24 s on 4 vCPUs (Intel Xeon)"}, {"method": "r²SCAN+rVV10", "program": "our DFT code", "values": {"formation energy": -0.195, "cohesive energy": 2.69}, "minus_measured": {"formation energy": -0.004, "cohesive energy": 0.26}, "volume_above_measured_percent": -2.0, "vCPU_hours": 0.07, "longest_run": "Our DFT code, r²SCAN+rVV10 relaxation (2 atoms, 2,916 k-points, 4 steps): 16 s on 4 vCPUs (Intel Xeon)"}, {"method": "SCAN", "program": "VASP 6.6.1", "values": {"formation energy": -0.284}, "minus_measured": {"formation energy": -0.093}, "volume_above_measured_percent": -3.4}], "hybrid functionals": [{"method": "B3LYP", "program": "our DFT code", "values": {"formation energy": -0.279}, "minus_measured": {"formation energy": -0.088}, "volume_above_measured_percent": 4.4, "vCPU_hours": 0.32, "longest_run": "Our DFT code, B3LYP relaxation (2 atoms, 1,372 k-points, 5 steps): 61 s on 16 vCPUs (AMD EPYC)"}, {"method": "HSE06", "program": "our DFT code", "values": {"formation energy": -0.234}, "minus_measured": {"formation energy": -0.043}, "volume_above_measured_percent": 1.7, "vCPU_hours": 0.27, "longest_run": "Our DFT code, HSE06 relaxation (2 atoms, 1,372 k-points, 4 steps): 49 s on 16 vCPUs (AMD EPYC)"}, {"method": "HSE06+D3", "program": "our DFT code", "values": {"formation energy": -0.257}, "minus_measured": {"formation energy": -0.066}, "volume_above_measured_percent": -5.9, "vCPU_hours": 0.36, "longest_run": "Our DFT code, HSE06+D3 relaxation (2 atoms, 1,372 k-points, 5 steps): 64 s on 16 vCPUs (AMD EPYC)"}, {"method": "HSEsol", "program": "our DFT code", "values": {"formation energy": -0.239}, "minus_measured": {"formation energy": -0.048}, "volume_above_measured_percent": -1.7, "vCPU_hours": 0.22, "longest_run": "Our DFT code, HSEsol relaxation (2 atoms, 1,372 k-points, 4 steps): 38 s on 16 vCPUs (AMD EPYC)"}, {"method": "PBE0", "program": "our DFT code", "values": {"formation energy": -0.232}, "minus_measured": {"formation energy": -0.041}, "volume_above_measured_percent": 1.6, "vCPU_hours": 0.5, "longest_run": "Our DFT code, PBE0 relaxation (2 atoms, 1,372 k-points, 4 steps): 1.7 min on 16 vCPUs (Intel Xeon)"}, {"method": "r²SCAN0", "program": "our DFT code", "values": {"formation energy": -0.216}, "minus_measured": {"formation energy": -0.025}, "volume_above_measured_percent": -0.3, "vCPU_hours": 0.23, "longest_run": "Our DFT code, r²SCAN0 relaxation (2 atoms, 1,372 k-points, 4 steps): 40 s on 16 vCPUs (AMD EPYC)"}, {"method": "r²SCANh", "program": "our DFT code", "values": {"formation energy": -0.214}, "minus_measured": {"formation energy": -0.023}, "volume_above_measured_percent": -0.6, "vCPU_hours": 0.16, "longest_run": "Our DFT code, r²SCANh relaxation (2 atoms, 1,372 k-points, 2 steps): 24 s on 16 vCPUs (AMD EPYC)"}]}}